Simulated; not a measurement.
{"formula": "Sr2Co2O5", "space_group": "Ima2", "property": "magnetic order and moments", "units": {"spin moment of Co": "μB"}, "notes": ["A real order can be non-collinear, or repeat over a longer distance than any of the few arrangements that are calculated.", "An ordered moment that is measured by neutrons includes the orbital part, and in an antiferromagnet is lowered by zero-point fluctuations of the spins, while a calculated one is the spin within a sphere.", "An atom's calculated moment is the spin within a sphere whose radius is about 0.4 of its shortest bond. That isn't what is measured: in an ionic crystal it leaves out part of the ion's spin, a tenth in one test. So no difference from a measured moment is worked out.", "A calculated order is given here only by its sort, so an antiferromagnetic one may have another pattern than the measured one.", "The measured volume is a single paper's, mostly at room temperature, and other papers' can differ from it by 1 or 2%.", "A ground state's magnetic order is among collinear orders.", "A ground state's spin moment of Co is of the spin within an atomic sphere.", "A hybrid's magnetic order is among a few collinear orders from r²SCAN's search.", "The starting structure is a measured one from the Crystallography Open Database, with 18 atoms in the primitive cell.", "The ground states with a U are in r²SCAN+U (U = 2.3 eV on Co) and PBE+U (U = 3.32 eV on Co).", "Each ground state has the lowest of a few collinear magnetic orders, which needn't be the real crystal's.", "A method without structure_from relaxed the crystal itself. Its time sums all of its runs on this crystal, with any search of magnetic orders. A method with structure_from starts from that ground state, whose runs its time leaves out, and so does one with relaxed_again_from, which then relaxes the crystal by its own method. Runs on elements and free atoms, which many crystals share, are mostly left out too. Machines differ, so like runs' times can differ severalfold. K-points are counted before symmetry."], "notes_on_several_methods": [{"methods": ["LDA", "AM05", "BLYP", "PBE", "PBEsol", "revPBE", "RPBE", "BEEF-vdW", "optB86b-vdW", "optB88-vdW", "PBE+D3", "rev-vdW-DF2", "revPBE+D3", "rVV10", "vdW-DF-cx", "vdW-DF2", "vdW-DF3-opt2", "MS2", "revTPSS"], "note": "The ground state's runs didn't search the filling of the open d or f shell, so a state of lower energy, perhaps with a gap, may have been missed."}], "measured": [{"quantity": "magnetic order", "value": "antiferromagnetic", "conditions": "in a G-type pattern, at 10 K, by neutron diffraction, on a powder", "source": "Muñoz et al., Physical Review B, 2008"}, {"quantity": "ordered moment of Co", "value": 3.12, "conditions": "give or take 0.13, the larger of two, on the octahedral site, at 10 K, by neutron diffraction, on a powder", "source": "Muñoz et al., Physical Review B, 2008"}], "calculated": {"the local density approximation": [{"method": "LDA", "program": "our DFT code", "values": {"magnetic order": "ferrimagnetic", "spin moment of Co": 1.65}, "volume_above_measured_percent": -9.9, "vCPU_hours": 21, "longest_run": "Our DFT code, LDA relaxation (36 atoms, 100 k-points, spin-polarised, 10 steps): 57 min on 16 vCPUs (AMD EPYC)"}], "GGAs": [{"method": "AM05", "program": "VASP 6.6.1", "qualified_as": {"magnetic order": "undecided"}, "values": {"magnetic order": "ferrimagnetic", "spin moment of Co": 1.95}, "volume_above_measured_percent": -5.0}, {"method": "BLYP", "program": "our DFT code", "values": {"magnetic order": "ferrimagnetic", "spin moment of Co": 2.42}, "volume_above_measured_percent": 3.6, "vCPU_hours": 2.8, "longest_run": "Our DFT code, BLYP single point (36 atoms, 36 k-points, spin-polarised, light settings): 1.8 min on 4 vCPUs (Intel Xeon)"}, {"method": "PBE", "program": "our DFT code", "values": {"magnetic order": "ferrimagnetic", "spin moment of Co": 2.42}, "volume_above_measured_percent": -0.3, "vCPU_hours": 2.5, "longest_run": "Our DFT code, PBE relaxation (18 atoms, 400 k-points, spin-polarised, 5 steps): 2.0 min on 16 vCPUs (AMD EPYC)"}, {"method": "PBEsol", "program": "our DFT code", "qualified_as": {"magnetic order": "undecided"}, "values": {"magnetic order": "ferrimagnetic", "spin moment of Co": 1.92}, "volume_above_measured_percent": -5.8, "vCPU_hours": 5.1, "longest_run": "Our DFT code, PBEsol relaxation (36 atoms, 90 k-points, spin-polarised, 8 steps): 3.0 min on 16 vCPUs (Intel Xeon)"}, {"method": "revPBE", "program": "our DFT code", "values": {"magnetic order": "ferrimagnetic", "spin moment of Co": 2.45}, "volume_above_measured_percent": 2.6, "vCPU_hours": 1.9, "longest_run": "Our DFT code, revPBE single point (36 atoms, 36 k-points, spin-polarised, light settings): 99 s on 4 vCPUs (Intel Xeon)"}, {"method": "RPBE", "program": "our DFT code", "values": {"magnetic order": "ferrimagnetic", "spin moment of Co": 2.46}, "volume_above_measured_percent": 3.7, "vCPU_hours": 2.3, "longest_run": "Our DFT code, RPBE single point (36 atoms, 36 k-points, spin-polarised, light settings): 2.2 min on 4 vCPUs (Intel Xeon)"}], "GGAs with dispersion forces": [{"method": "BEEF-vdW", "program": "VASP 6.6.1", "values": {"magnetic order": "ferrimagnetic", "spin moment of Co": 2.51}, "volume_above_measured_percent": 1.7}, {"method": "optB86b-vdW", "program": "VASP 6.6.1", "values": {"magnetic order": "ferrimagnetic", "spin moment of Co": 2.45}, "volume_above_measured_percent": -3.4}, {"method": "optB88-vdW", "program": "VASP 6.6.1", "values": {"magnetic order": "ferrimagnetic", "spin moment of Co": 2.45}, "volume_above_measured_percent": -2.2}, {"method": "PBE+D3", "program": "our DFT code", "values": {"magnetic order": "ferrimagnetic", "spin moment of Co": 2.44}, "volume_above_measured_percent": -3.0, "vCPU_hours": 2.0, "longest_run": "Our DFT code, PBE+D3 single point with band energies (18 atoms, 392 k-points, bands at 184 k-points, spin-polarised): 73 s on 16 vCPUs (Intel Xeon)"}, {"method": "rev-vdW-DF2", "program": "VASP 6.6.1", "values": {"magnetic order": "ferrimagnetic", "spin moment of Co": 2.44}, "volume_above_measured_percent": -3.1}, {"method": "revPBE+D3", "program": "our DFT code", "values": {"magnetic order": "ferrimagnetic", "spin moment of Co": 2.46}, "volume_above_measured_percent": -2.3, "vCPU_hours": 2.1, "longest_run": "Our DFT code, revPBE+D3 single point (36 atoms, 36 k-points, spin-polarised, light settings): 2.1 min on 4 vCPUs (Intel Xeon)"}, {"method": "rVV10", "program": "VASP 6.6.1", "values": {"magnetic order": "ferrimagnetic", "spin moment of Co": 2.44}, "volume_above_measured_percent": 0.0}, {"method": "vdW-DF-cx", "program": "VASP 6.6.1", "values": {"magnetic order": "ferrimagnetic", "spin moment of Co": 2.44}, "volume_above_measured_percent": -4.6}, {"method": "vdW-DF2", "program": "VASP 6.6.1", "values": {"magnetic order": "ferrimagnetic", "spin moment of Co": 2.44}, "volume_above_measured_percent": 5.0}, {"method": "vdW-DF3-opt2", "program": "VASP 6.6.1", "values": {"magnetic order": "ferrimagnetic", "spin moment of Co": 2.43}, "volume_above_measured_percent": -3.8}], "meta-GGAs": [{"method": "LAK", "program": "VASP 6.6.1", "caution": "Some of these results are doubtful; see the notes after them.", "values": {"magnetic order": "antiferromagnetic", "spin moment of Co": 2.81}, "volume_above_measured_percent": 3.1, "notes_on_the_results": {"notes": ["The order that is lowest in the list ends 40 meV per Co above this one. It seems to lack the change of structure that this one has. So that difference may be no coupling of the spins, and the pattern of the opposed spins is in doubt."]}}, {"method": "MS2", "program": "VASP 6.6.1", "notes": ["In our tests on magnetic metals, MS2's runs in VASP on one structure settled in states up to 0.17 eV per atom apart."], "values": {"magnetic order": "ferrimagnetic", "spin moment of Co": 2.58}, "volume_above_measured_percent": -2.9}, {"method": "r²SCAN", "program": "our DFT code", "values": {"magnetic order": "antiferromagnetic", "spin moment of Co": 2.69}, "volume_above_measured_percent": -0.4, "vCPU_hours": 5.7, "longest_run": "Our DFT code, r²SCAN single point (18 atoms, 120 k-points, spin-polarised, light settings): 2.0 min on 16 vCPUs (AMD EPYC)"}, {"method": "r²SCAN", "program": "VASP 6.6.1", "values": {"magnetic order": "antiferromagnetic", "spin moment of Co": 2.71}, "volume_above_measured_percent": -0.4}, {"method": "r²SCAN+D3", "program": "our DFT code", "values": {"magnetic order": "antiferromagnetic", "spin moment of Co": 2.7}, "volume_above_measured_percent": -1.5, "vCPU_hours": 5.5, "longest_run": "Our DFT code, r²SCAN+D3 single point with band energies (18 atoms, 200 k-points, bands at 276 k-points, spin-polarised): 2.3 min on 16 vCPUs (Intel Xeon)"}, {"method": "r²SCAN+D4", "program": "our DFT code", "values": {"magnetic order": "antiferromagnetic", "spin moment of Co": 2.7}, "volume_above_measured_percent": -1.2, "vCPU_hours": 5.7, "longest_run": "Our DFT code, r²SCAN+D4 single point with band energies (18 atoms, 200 k-points, bands at 92 k-points, spin-polarised): 2.0 min on 16 vCPUs (Intel Xeon)"}, {"method": "r²SCAN+rVV10", "program": "our DFT code", "values": {"magnetic order": "antiferromagnetic", "spin moment of Co": 2.7}, "volume_above_measured_percent": -1.7, "vCPU_hours": 5.7, "longest_run": "Our DFT code, r²SCAN+rVV10 single point (36 atoms, 100 k-points, spin-polarised): 94 s on 16 vCPUs (AMD EPYC)"}], "functionals with a Hubbard U": [], "hybrid functionals": [{"method": "B3LYP", "program": "our DFT code", "qualified_as": {"magnetic order": "its energy against the other sort of order wasn't established"}, "values": {"magnetic order": "antiferromagnetic", "spin moment of Co": 2.82}, "volume_above_measured_percent": 3.7, "vCPU_hours": 32, "longest_run": "Our DFT code, B3LYP relaxation (18 atoms, 32 k-points, spin-polarised, 8 steps): 50 min on 16 vCPUs (Intel Xeon)"}, {"method": "HSE06", "program": "our DFT code", "qualified_as": {"magnetic order": "its energy against the other sort of order wasn't established"}, "values": {"magnetic order": "antiferromagnetic", "spin moment of Co": 2.92}, "volume_above_measured_percent": -0.2, "vCPU_hours": 18, "longest_run": "Our DFT code, HSE06 relaxation (18 atoms, 32 k-points, spin-polarised, 8 steps): 22 min on 16 vCPUs (AMD EPYC)"}, {"method": "HSE06+D3", "program": "our DFT code", "qualified_as": {"magnetic order": "its energy against the other sort of order wasn't established"}, "values": {"magnetic order": "antiferromagnetic", "spin moment of Co": 2.92}, "volume_above_measured_percent": -3.1, "vCPU_hours": 26, "longest_run": "Our DFT code, HSE06+D3 relaxation (18 atoms, 32 k-points, spin-polarised, 6 steps): 45 min on 16 vCPUs (AMD EPYC)"}, {"method": "HSEsol", "program": "our DFT code", "qualified_as": {"magnetic order": "its energy against the other sort of order wasn't established"}, "values": {"magnetic order": "antiferromagnetic", "spin moment of Co": 2.91}, "volume_above_measured_percent": -3.6, "vCPU_hours": 45, "longest_run": "Our DFT code, HSEsol relaxation (18 atoms, 32 k-points, spin-polarised, 12 steps): 81 min on 16 vCPUs (Intel Xeon)"}, {"method": "PBE0", "program": "our DFT code", "qualified_as": {"magnetic order": "its energy against the other sort of order wasn't established"}, "values": {"magnetic order": "antiferromagnetic", "spin moment of Co": 2.92}, "volume_above_measured_percent": -0.3, "vCPU_hours": 21, "longest_run": "Our DFT code, PBE0 relaxation (18 atoms, 32 k-points, spin-polarised, 6 steps): 19 min on 16 vCPUs (AMD EPYC)"}, {"method": "r²SCAN0", "program": "our DFT code", "qualified_as": {"magnetic order": "its energy against the other sort of order wasn't established"}, "values": {"magnetic order": "antiferromagnetic", "spin moment of Co": 3.02}, "volume_above_measured_percent": -2.0, "vCPU_hours": 26, "longest_run": "Our DFT code, r²SCAN0 relaxation (18 atoms, 32 k-points, spin-polarised, 7 steps): 28 min on 16 vCPUs (AMD EPYC)"}, {"method": "r²SCANh", "program": "our DFT code", "qualified_as": {"magnetic order": "its energy against the other sort of order wasn't established"}, "values": {"magnetic order": "antiferromagnetic", "spin moment of Co": 2.85}, "volume_above_measured_percent": -1.0, "vCPU_hours": 18, "longest_run": "Our DFT code, r²SCANh relaxation (18 atoms, 32 k-points, spin-polarised, 5 steps): 12 min on 16 vCPUs (AMD EPYC)"}]}, "without_a_value": [{"methods": ["SCAN in VASP"], "why": "Our set-up doesn't run it."}, {"methods": ["OFR2 in VASP"], "why": "Our set-up doesn't run it."}], "notes_on_the_results": {"notes_on_several_methods": [{"methods": ["LAK", "r²SCAN", "r²SCAN+D3", "r²SCAN+D4", "r²SCAN+rVV10", "B3LYP", "HSE06", "HSE06+D3", "HSEsol", "PBE0", "r²SCAN0", "r²SCANh"], "note": "Its relaxed structure has space group Cc."}]}}